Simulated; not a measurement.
{"formula": "Li(H2SeO3)(HSeO3)", "space_group": "Pc", "property": "cell", "units": {"volume": "Å³ per atom", "a": "Å", "b": "Å", "c": "Å", "β": "degrees"}, "notes": ["The measured volume is a single paper's, mostly at room temperature, and other papers' can differ from it by 1 or 2%.", "A calculated cell leaves out zero-point and thermal expansion, unless its method names them.", "The starting structure is a measured one, of the deuterated compound, from the Crystallography Open Database, with 24 atoms in the primitive cell.", "The measured cell has been carried to the calculated one's setting, which needn't be its paper's.", "A method without structure_from relaxed the crystal itself. Its time sums all of its runs on this crystal, with any search of magnetic orders. A method with structure_from starts from that ground state, whose runs its time leaves out, and so does one with relaxed_again_from, which then relaxes the crystal by its own method. Runs on elements and free atoms, which many crystals share, are mostly left out too. Machines differ, so like runs' times can differ severalfold. K-points are counted before symmetry."], "caution": "Some of these results are doubtful; see the notes after them.", "measured": [{"quantity": "volume", "value": 10.82, "conditions": "at an unlisted temperature, of the deuterated compound", "source": "Liminga and Tellgren, Acta Crystallographica B 38, 1551, 1982; COD 2107041"}, {"quantity": "a", "value": 5.447, "conditions": "at an unlisted temperature, of the deuterated compound", "source": "Liminga and Tellgren, Acta Crystallographica B 38, 1551, 1982; COD 2107041"}, {"quantity": "b", "value": 7.903, "conditions": "at an unlisted temperature, of the deuterated compound", "source": "Liminga and Tellgren, Acta Crystallographica B 38, 1551, 1982; COD 2107041"}, {"quantity": "c", "value": 7.148, "conditions": "at an unlisted temperature, of the deuterated compound", "source": "Liminga and Tellgren, Acta Crystallographica B 38, 1551, 1982; COD 2107041"}, {"quantity": "β", "value": 122.41, "conditions": "at an unlisted temperature, of the deuterated compound", "source": "Liminga and Tellgren, Acta Crystallographica B 38, 1551, 1982; COD 2107041"}], "calculated": {"the local density approximation": [{"method": "LDA", "program": "our DFT code", "values": {"volume": 9.75, "a": 5.306, "b": 7.647, "c": 6.806, "β": 122.1}, "minus_measured": {"volume": -1.07, "a": -0.141, "b": -0.256, "c": -0.342, "β": -0.31}, "volume_above_measured_percent": -9.9, "vCPU_hours": 0.24, "longest_run": "Our DFT code, LDA relaxation (24 atoms, 40 k-points, 10 steps): 27 s on 16 vCPUs (AMD EPYC)"}], "GGAs": [{"method": "AM05", "program": "VASP 6.6.1", "values": {"volume": 11.2, "a": 5.522, "b": 8.18, "c": 7.059, "β": 122.53}, "minus_measured": {"volume": 0.38, "a": 0.075, "b": 0.277, "c": -0.089, "β": 0.12}, "volume_above_measured_percent": 3.5}, {"method": "BLYP", "program": "our DFT code", "caution": "Some of these results are doubtful; see the notes after them.", "values": {"volume": 13.49, "a": 5.644, "b": 9.352, "c": 7.336, "β": 123.25}, "minus_measured": {"volume": 2.67, "a": 0.197, "b": 1.449, "c": 0.188, "β": 0.84}, "volume_above_measured_percent": 24.7, "vCPU_hours": 0.41, "longest_run": "Our DFT code, BLYP relaxation (24 atoms, 40 k-points, 15 steps): 29 s on 16 vCPUs (Intel Xeon)"}, {"method": "PBE", "program": "VASP 6.6.1", "values": {"volume": 11.93, "a": 5.569, "b": 8.493, "c": 7.197, "β": 122.78}, "minus_measured": {"volume": 1.11, "a": 0.122, "b": 0.59, "c": 0.049, "β": 0.37}, "volume_above_measured_percent": 10.2}, {"method": "PBE", "program": "our DFT code", "values": {"volume": 11.92, "a": 5.567, "b": 8.49, "c": 7.199, "β": 122.78}, "minus_measured": {"volume": 1.1, "a": 0.12, "b": 0.587, "c": 0.051, "β": 0.37}, "volume_above_measured_percent": 10.1, "vCPU_hours": 0.34, "longest_run": "Our DFT code, PBE relaxation (24 atoms, 144 k-points, 2 steps): 30 s on 16 vCPUs (Intel Xeon)"}, {"method": "PBEsol", "program": "our DFT code", "values": {"volume": 10.61, "a": 5.458, "b": 7.904, "c": 6.993, "β": 122.42}, "minus_measured": {"volume": -0.21, "a": 0.011, "b": 0.001, "c": -0.155, "β": 0.01}, "volume_above_measured_percent": -2.0, "vCPU_hours": 0.17, "longest_run": "Our DFT code, PBEsol single point (24 atoms, 144 k-points): 21 s on 4 vCPUs (AMD EPYC)"}, {"method": "PBEsol", "program": "VASP 6.6.1", "values": {"volume": 10.6, "a": 5.458, "b": 7.897, "c": 6.989, "β": 122.41}, "minus_measured": {"volume": -0.22, "a": 0.011, "b": -0.006, "c": -0.159, "β": 0.0}, "volume_above_measured_percent": -2.1}, {"method": "revPBE", "program": "our DFT code", "caution": "Some of these results are doubtful; see the notes after them.", "values": {"volume": 18.95}, "minus_measured": {"volume": 8.13}, "volume_above_measured_percent": 75.1, "vCPU_hours": 0.42, "longest_run": "Our DFT code, revPBE relaxation (24 atoms, 40 k-points, 27 steps): 36 s on 16 vCPUs (AMD EPYC)"}, {"method": "RPBE", "program": "our DFT code", "caution": "Some of these results are doubtful; see the notes after them.", "values": {"volume": 18.16}, "minus_measured": {"volume": 7.34}, "volume_above_measured_percent": 67.7, "vCPU_hours": 0.47, "longest_run": "Our DFT code, RPBE relaxation (24 atoms, 40 k-points, 27 steps): 59 s on 16 vCPUs (AMD EPYC)"}], "GGAs with dispersion forces": [{"method": "BEEF-vdW", "program": "VASP 6.6.1", "values": {"volume": 12.34, "a": 5.614, "b": 8.535, "c": 7.412, "β": 123.49}, "minus_measured": {"volume": 1.52, "a": 0.167, "b": 0.632, "c": 0.264, "β": 1.08}, "volume_above_measured_percent": 14.0}, {"method": "optB86b-vdW", "program": "VASP 6.6.1", "values": {"volume": 10.71, "a": 5.447, "b": 7.874, "c": 7.084, "β": 122.2}, "minus_measured": {"volume": -0.11, "a": 0.0, "b": -0.029, "c": -0.064, "β": -0.21}, "volume_above_measured_percent": -1.0}, {"method": "optB88-vdW", "program": "VASP 6.6.1", "values": {"volume": 10.82, "a": 5.46, "b": 7.891, "c": 7.123, "β": 122.25}, "minus_measured": {"volume": 0.0, "a": 0.013, "b": -0.012, "c": -0.025, "β": -0.16}, "volume_above_measured_percent": -0.1}, {"method": "PBE+D3", "program": "our DFT code", "values": {"volume": 10.79, "a": 5.467, "b": 7.907, "c": 7.087, "β": 122.31}, "minus_measured": {"volume": -0.03, "a": 0.02, "b": 0.004, "c": -0.061, "β": -0.1}, "volume_above_measured_percent": -0.3, "vCPU_hours": 0.26, "longest_run": "Our DFT code, PBE+D3 single point (24 atoms, 144 k-points): 20 s on 4 vCPUs (AMD EPYC)"}, {"method": "rev-vdW-DF2", "program": "VASP 6.6.1", "values": {"volume": 10.77, "a": 5.461, "b": 7.893, "c": 7.096, "β": 122.3}, "minus_measured": {"volume": -0.05, "a": 0.014, "b": -0.01, "c": -0.052, "β": -0.11}, "volume_above_measured_percent": -0.5}, {"method": "revPBE+D3", "program": "our DFT code", "values": {"volume": 10.8, "a": 5.461, "b": 7.887, "c": 7.102, "β": 122.05}, "minus_measured": {"volume": -0.02, "a": 0.014, "b": -0.016, "c": -0.046, "β": -0.36}, "volume_above_measured_percent": -0.2, "vCPU_hours": 0.27, "longest_run": "Our DFT code, revPBE+D3 relaxation (24 atoms, 40 k-points, 10 steps): 27 s on 16 vCPUs (AMD EPYC)"}, {"method": "rVV10", "program": "VASP 6.6.1", "values": {"volume": 10.93, "a": 5.482, "b": 7.906, "c": 7.15, "β": 122.14}, "minus_measured": {"volume": 0.11, "a": 0.035, "b": 0.003, "c": 0.002, "β": -0.27}, "volume_above_measured_percent": 1.0}, {"method": "vdW-DF-cx", "program": "VASP 6.6.1", "values": {"volume": 10.69, "a": 5.459, "b": 7.865, "c": 7.056, "β": 122.11}, "minus_measured": {"volume": -0.13, "a": 0.012, "b": -0.038, "c": -0.092, "β": -0.3}, "volume_above_measured_percent": -1.2}, {"method": "vdW-DF2", "program": "VASP 6.6.1", "values": {"volume": 11.76, "a": 5.612, "b": 8.083, "c": 7.385, "β": 122.62}, "minus_measured": {"volume": 0.94, "a": 0.165, "b": 0.18, "c": 0.237, "β": 0.21}, "volume_above_measured_percent": 8.6}, {"method": "vdW-DF3-opt2", "program": "VASP 6.6.1", "values": {"volume": 10.6, "a": 5.432, "b": 7.846, "c": 7.058, "β": 122.21}, "minus_measured": {"volume": -0.22, "a": -0.015, "b": -0.057, "c": -0.09, "β": -0.2}, "volume_above_measured_percent": -2.0}], "meta-GGAs": [{"method": "LAK", "program": "VASP 6.6.1", "values": {"volume": 11.0, "a": 5.472, "b": 7.943, "c": 7.239, "β": 123}, "minus_measured": {"volume": 0.18, "a": 0.025, "b": 0.04, "c": 0.091, "β": 0.59}, "volume_above_measured_percent": 1.6}, {"method": "MS2", "program": "VASP 6.6.1", "values": {"volume": 11.07, "a": 5.481, "b": 8.073, "c": 7.165, "β": 123.1}, "minus_measured": {"volume": 0.25, "a": 0.034, "b": 0.17, "c": 0.017, "β": 0.69}, "volume_above_measured_percent": 2.2}, {"method": "r²SCAN", "program": "our DFT code", "values": {"volume": 10.82, "a": 5.46, "b": 7.935, "c": 7.137, "β": 122.91}, "minus_measured": {"volume": 0.0, "a": 0.013, "b": 0.032, "c": -0.011, "β": 0.5}, "volume_above_measured_percent": -0.1, "vCPU_hours": 0.32, "longest_run": "Our DFT code, r²SCAN single point with band energies (24 atoms, 40 k-points, bands at 109 k-points): 22 s on 16 vCPUs (Intel Xeon)"}, {"method": "r²SCAN", "program": "VASP 6.6.1", "values": {"volume": 10.8, "a": 5.457, "b": 7.931, "c": 7.125, "β": 122.78}, "minus_measured": {"volume": -0.02, "a": 0.01, "b": 0.028, "c": -0.023, "β": 0.37}, "volume_above_measured_percent": -0.2}, {"method": "r²SCAN+D3", "program": "our DFT code", "values": {"volume": 10.5, "a": 5.4, "b": 7.831, "c": 7.069, "β": 122.57}, "minus_measured": {"volume": -0.32, "a": -0.047, "b": -0.072, "c": -0.079, "β": 0.16}, "volume_above_measured_percent": -3.0, "vCPU_hours": 0.36, "longest_run": "Our DFT code, r²SCAN+D3 single point (24 atoms, 144 k-points): 21 s on 16 vCPUs (Intel Xeon)"}, {"method": "r²SCAN+D4", "program": "our DFT code", "values": {"volume": 10.55, "a": 5.409, "b": 7.849, "c": 7.078, "β": 122.6}, "minus_measured": {"volume": -0.27, "a": -0.038, "b": -0.054, "c": -0.07, "β": 0.19}, "volume_above_measured_percent": -2.5, "vCPU_hours": 0.37, "longest_run": "Our DFT code, r²SCAN+D4 single point with band energies (24 atoms, 40 k-points, bands at 109 k-points): 34 s on 16 vCPUs (Intel Xeon)"}, {"method": "r²SCAN+rVV10", "program": "our DFT code", "values": {"volume": 10.44, "a": 5.388, "b": 7.812, "c": 7.058, "β": 122.49}, "minus_measured": {"volume": -0.38, "a": -0.059, "b": -0.091, "c": -0.09, "β": 0.08}, "volume_above_measured_percent": -3.5, "vCPU_hours": 0.39, "longest_run": "Our DFT code, r²SCAN+rVV10 relaxation (24 atoms, 40 k-points, 9 steps): 19 s on 16 vCPUs (Intel Xeon)"}, {"method": "SCAN", "program": "VASP 6.6.1", "values": {"volume": 10.65, "a": 5.433, "b": 7.886, "c": 7.09, "β": 122.7}, "minus_measured": {"volume": -0.17, "a": -0.014, "b": -0.017, "c": -0.058, "β": 0.29}, "volume_above_measured_percent": -1.6}], "hybrid functionals": [{"method": "B3LYP", "program": "our DFT code", "caution": "Some of these results are doubtful; see the notes after them.", "values": {"volume": 12.48, "a": 5.551, "b": 8.949, "c": 7.224, "β": 123.39}, "minus_measured": {"volume": 1.66, "a": 0.104, "b": 1.046, "c": 0.076, "β": 0.98}, "volume_above_measured_percent": 15.3, "vCPU_hours": 0.92, "longest_run": "Our DFT code, B3LYP relaxation (24 atoms, 12 k-points, 12 steps): 49 s on 16 vCPUs (AMD EPYC)"}, {"method": "HSE06", "program": "our DFT code", "values": {"volume": 11.54, "a": 5.488, "b": 8.461, "c": 7.121, "β": 123.08}, "minus_measured": {"volume": 0.72, "a": 0.041, "b": 0.558, "c": -0.027, "β": 0.67}, "volume_above_measured_percent": 6.6, "vCPU_hours": 0.83, "longest_run": "Our DFT code, HSE06 relaxation (24 atoms, 12 k-points, 10 steps): 70 s on 16 vCPUs (AMD EPYC)"}, {"method": "HSE06", "program": "VASP 6.6.1", "values": {"volume": 11.47, "a": 5.482, "b": 8.433, "c": 7.106, "β": 123.05}, "minus_measured": {"volume": 0.65, "a": 0.035, "b": 0.53, "c": -0.042, "β": 0.64}, "volume_above_measured_percent": 6.0}, {"method": "HSE06+D3", "program": "our DFT code", "values": {"volume": 10.44, "a": 5.391, "b": 7.856, "c": 7.021, "β": 122.56}, "minus_measured": {"volume": -0.38, "a": -0.056, "b": -0.047, "c": -0.127, "β": 0.15}, "volume_above_measured_percent": -3.5, "vCPU_hours": 0.76, "longest_run": "Our DFT code, HSE06+D3 relaxation (24 atoms, 12 k-points, 9 steps): 39 s on 16 vCPUs (AMD EPYC)"}, {"method": "HSEsol", "program": "our DFT code", "values": {"volume": 10.47, "a": 5.414, "b": 7.894, "c": 6.982, "β": 122.67}, "minus_measured": {"volume": -0.35, "a": -0.033, "b": -0.009, "c": -0.166, "β": 0.26}, "volume_above_measured_percent": -3.3, "vCPU_hours": 2.4, "longest_run": "Our DFT code, HSEsol relaxation (24 atoms, 12 k-points, 9 steps): 6.9 min on 16 vCPUs (AMD EPYC)"}, {"method": "PBE0", "program": "our DFT code", "values": {"volume": 11.51, "a": 5.486, "b": 8.443, "c": 7.113, "β": 123.04}, "minus_measured": {"volume": 0.69, "a": 0.039, "b": 0.54, "c": -0.035, "β": 0.63}, "volume_above_measured_percent": 6.3, "vCPU_hours": 0.87, "longest_run": "Our DFT code, PBE0 relaxation (24 atoms, 12 k-points, 11 steps): 81 s on 16 vCPUs (AMD EPYC)"}, {"method": "r²SCAN0", "program": "our DFT code", "values": {"volume": 10.64, "a": 5.419, "b": 7.925, "c": 7.089, "β": 122.97}, "minus_measured": {"volume": -0.18, "a": -0.028, "b": 0.022, "c": -0.059, "β": 0.56}, "volume_above_measured_percent": -1.7, "vCPU_hours": 0.79, "longest_run": "Our DFT code, r²SCAN0 relaxation (24 atoms, 12 k-points, 8 steps): 53 s on 16 vCPUs (AMD EPYC)"}, {"method": "r²SCANh", "program": "our DFT code", "values": {"volume": 10.74, "a": 5.44, "b": 7.929, "c": 7.117, "β": 122.89}, "minus_measured": {"volume": -0.08, "a": -0.007, "b": 0.026, "c": -0.031, "β": 0.48}, "volume_above_measured_percent": -0.8, "vCPU_hours": 0.76, "longest_run": "Our DFT code, r²SCANh relaxation (24 atoms, 12 k-points, 8 steps): 43 s on 16 vCPUs (AMD EPYC)"}]}, "without_a_value": [{"methods": ["r²SCAN in ABINIT"]}, {"methods": ["revTPSS in VASP"], "why": "Our set-up doesn't run it."}, {"methods": ["r²SCAN-L in VASP"], "why": "Our set-up doesn't run it."}, {"methods": ["OFR2 in VASP"], "why": "Our set-up doesn't run it."}], "notes_on_the_results": {"notes_on_several_methods": [{"methods": ["BLYP", "revPBE", "RPBE", "B3LYP"], "note": "Its relaxation moved far from the starting structure, so its bonding may differ from the real crystal's."}]}}